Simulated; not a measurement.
{"formula": "FeSi", "space_group": "P2_13", "property": "heat capacity and entropy", "units": {"heat capacity": "J/(K·mol of atoms)"}, "notes": ["A measured heat capacity is at constant pressure, and so tends to lie above one at constant volume. It also includes any share of the spins and of the conduction electrons.", "The starting structure is a calculated one from the Materials Project, with 8 atoms in the primitive cell.", "Each ground state has the lowest of a few collinear magnetic orders, which needn't be the real crystal's.", "A method without structure_from relaxed the crystal itself. Its time sums all of its runs on this crystal, with any search of magnetic orders. A method with structure_from starts from that ground state, whose runs its time leaves out, and so does one with relaxed_again_from, which then relaxes the crystal by its own method. Runs on elements and free atoms, which many crystals share, are mostly left out too. Machines differ, so like runs' times can differ severalfold. K-points are counted before symmetry."], "measured": [{"quantity": "heat capacity", "value": 24.09, "conditions": "at 298 K, by adiabatic calorimetry", "source": "Acker et al., Journal of Chemical Thermodynamics, 1999"}], "calculated": {"learned potentials": [{"method": "PET-OMat, harmonic, at constant volume, on a structure that the potential relaxed and DFT didn't, at 298 K", "program": "the learned potential PET-OMat", "relaxed_again_from": "r²SCAN", "calculation": "harmonic phonons in a learned potential", "values": {"heat capacity": 20.9}, "minus_measured": {"heat capacity": -3.2}, "vCPU_hours": 0.032, "longest_run": "phonopy, phonon spectrum and thermal properties from given force constants (8 atoms): 2 s on 4 vCPUs (AMD EPYC)"}, {"method": "PET-OMat, quasi-harmonic to first order, at constant pressure, on a structure that the potential relaxed and DFT didn't, at 300 K", "program": "the learned potential PET-OMat", "relaxed_again_from": "r²SCAN", "calculation": "quasi-harmonic phonons in a learned potential", "values": {"heat capacity": 21.3}, "minus_measured": {"heat capacity": -2.8}, "vCPU_hours": 0.063, "longest_run": "The learned potential PET-OMat, relaxation, and quasi-harmonic phonons in supercells (8-atom unit cell): 47 s on 4 vCPUs (Intel Xeon)"}], "GGAs": [{"method": "PBEsol, harmonic, at constant volume, at 298 K, on the crystal relaxed again in that", "program": "dft", "relaxed_again_from": "r²SCAN", "calculation": "harmonic phonons", "caution": "Some of these results are doubtful; see the notes after them.", "values": {"heat capacity": 20.6}, "minus_measured": {"heat capacity": -3.5}, "vCPU_hours": 6.9, "longest_run": "PBEsol single point (16 atoms, 512 k-points): 1.8 min on 16 vCPUs (Intel Xeon)", "notes_on_the_results": {"notes": ["The band gap in PBEsol is too small for Born charges, so the LO–TO splitting is left out near Γ, and the top of each band of modes may be too low."]}}, {"method": "PBEsol, quasi-harmonic to first order, at constant pressure, with the electrons' part, if any, at 300 K, on the crystal relaxed again in that", "program": "The DFT code; the learned potential PET-OMAD; the learned potential PET-MAD; the learned potential PET-OMat", "relaxed_again_from": "r²SCAN", "calculation": "quasi-harmonic phonons", "notes": ["Learned potentials only chose its wavevectors and screened its stability."], "values": {"heat capacity": 21.5}, "minus_measured": {"heat capacity": -2.6}, "vCPU_hours": 2.3, "longest_run": "PBEsol relaxation (16 atoms, 216 k-points, 9 steps): 89 s on 16 vCPUs (Intel Xeon)"}], "meta-GGAs": [{"method": "r²SCAN, harmonic, at constant volume, at 298 K", "program": "dft", "structure_from": "r²SCAN", "calculation": "harmonic phonons", "magnetic_order_of_its_ground_state": "antiferromagnetic, undecided", "values": {"heat capacity": 21.1}, "minus_measured": {"heat capacity": -3.0}, "vCPU_hours": 196, "longest_run": "r²SCAN single point (32 atoms, 256 k-points, spin-polarised): 13 min on 16 vCPUs (AMD EPYC)"}, {"method": "r²SCAN, quasi-harmonic to first order, at constant pressure, with the electrons' part, if any, at 300 K", "program": "The DFT code; the learned potential PET-OMat", "structure_from": "r²SCAN", "calculation": "quasi-harmonic phonons", "magnetic_order_of_its_ground_state": "antiferromagnetic, undecided", "notes": ["Learned potentials only chose its wavevectors and screened its stability."], "values": {"heat capacity": 21.8}, "minus_measured": {"heat capacity": -2.3}, "vCPU_hours": 56, "longest_run": "r²SCAN single point (32 atoms, 84 k-points, spin-polarised): 7.7 min on 16 vCPUs (AMD EPYC)"}]}, "without_a_value": [{"methods": ["quasi-harmonic phonons in a learned potential (potential: PET-MAD), on r²SCAN", "harmonic phonons in a learned potential (potential: PET-MAD), on r²SCAN"], "why": "Our set-up doesn't run it: PET-MAD learned from calculations without spin."}, {"methods": ["quasi-harmonic phonons in a learned potential (potential: PET-OMAD), on r²SCAN", "harmonic phonons in a learned potential (potential: PET-OMAD), on r²SCAN"], "why": "Our set-up doesn't run it: PET-OMAD learned from calculations without spin."}]}